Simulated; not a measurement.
{"formula": "CrO2", "space_group": "P4_2/mnm", "property": "cell", "units": {"volume": "Å³ per atom", "a": "Å", "c": "Å"}, "notes": ["The measured volume is a single paper's, mostly at room temperature, and other papers' can differ from it by 1 or 2%.", "A calculated cell leaves out zero-point and thermal expansion, unless its method names them.", "The starting structure is a measured one from the Crystallography Open Database, with 6 atoms in the primitive cell.", "The ground states with a U are in r²SCAN+U (U = 1 eV on Cr) and PBE+U (U = 2.8 eV on Cr).", "Each ground state has the lowest of a few collinear magnetic orders, which needn't be the real crystal's.", "A method without structure_from relaxed the crystal itself. Its time sums all of its runs on this crystal, with any search of magnetic orders. A method with structure_from starts from that ground state, whose runs its time leaves out, and so does one with relaxed_again_from, which then relaxes the crystal by its own method. Runs on elements and free atoms, which many crystals share, are mostly left out too. Machines differ, so like runs' times can differ severalfold. K-points are counted before symmetry."], "notes_on_several_methods": [{"methods": ["LDA", "AM05", "BLYP", "PBE", "PBEsol", "revPBE", "RPBE", "BEEF-vdW", "optB86b-vdW", "optB88-vdW", "PBE+D3", "rev-vdW-DF2", "revPBE+D3", "rVV10", "vdW-DF-cx", "vdW-DF2", "vdW-DF3-opt2", "LAK", "MS2", "revTPSS", "r²SCAN", "r²SCAN+D3", "r²SCAN+D4", "r²SCAN+rVV10", "SCAN"], "note": "The ground state's runs didn't search the filling of the open d or f shell, so a state of lower energy, perhaps with a gap, may have been missed."}], "measured": [{"quantity": "volume", "value": 9.5, "conditions": "at an unlisted temperature", "source": "Baur and Khan, Acta Crystallographica B, 1971; COD 9007540"}, {"quantity": "a", "value": 4.421, "conditions": "at an unlisted temperature", "source": "Baur and Khan, Acta Crystallographica B, 1971; COD 9007540"}, {"quantity": "c", "value": 2.917, "conditions": "at an unlisted temperature", "source": "Baur and Khan, Acta Crystallographica B, 1971; COD 9007540"}], "calculated": {"the local density approximation": [{"method": "LDA", "program": "our DFT code", "values": {"volume": 9.02, "a": 4.352, "c": 2.856}, "minus_measured": {"volume": -0.48, "a": -0.069, "c": -0.061}, "volume_above_measured_percent": -5.1, "magnetic_order": "ferromagnetic", "vCPU_hours": 2.0, "longest_run": "Our DFT code, LDA relaxation (24 atoms, 196 k-points, spin-polarised, 9 steps): 1.9 min on 16 vCPUs (Intel Xeon)"}], "GGAs": [{"method": "AM05", "program": "VASP 6.6.1", "values": {"volume": 9.3, "a": 4.399, "c": 2.882}, "minus_measured": {"volume": -0.2, "a": -0.022, "c": -0.035}, "volume_above_measured_percent": -2.2, "magnetic_order": "ferromagnetic"}, {"method": "BLYP", "program": "our DFT code", "values": {"volume": 9.9, "a": 4.489, "c": 2.947}, "minus_measured": {"volume": 0.4, "a": 0.068, "c": 0.03}, "volume_above_measured_percent": 4.2, "magnetic_order": "ferromagnetic", "vCPU_hours": 1.2, "longest_run": "Our DFT code, BLYP relaxation (24 atoms, 180 k-points, spin-polarised, 7 steps): 56 s on 16 vCPUs (AMD EPYC)"}, {"method": "PBE", "program": "VASP 6.6.1", "values": {"volume": 9.62, "a": 4.445, "c": 2.922}, "minus_measured": {"volume": 0.12, "a": 0.024, "c": 0.005}, "volume_above_measured_percent": 1.2, "magnetic_order": "ferromagnetic"}, {"method": "PBE", "program": "our DFT code", "values": {"volume": 9.62, "a": 4.444, "c": 2.921}, "minus_measured": {"volume": 0.12, "a": 0.023, "c": 0.004}, "volume_above_measured_percent": 1.2, "magnetic_order": "ferromagnetic", "vCPU_hours": 0.85, "longest_run": "Our DFT code, PBE single point (24 atoms, 100 k-points, spin-polarised, light settings): 29 s on 4 vCPUs (Intel Xeon)"}, {"method": "PBEsol", "program": "our DFT code", "values": {"volume": 9.28, "a": 4.392, "c": 2.887}, "minus_measured": {"volume": -0.22, "a": -0.029, "c": -0.03}, "volume_above_measured_percent": -2.3, "magnetic_order": "ferromagnetic", "vCPU_hours": 1.3, "longest_run": "Our DFT code, PBEsol relaxation (24 atoms, 168 k-points, spin-polarised, 6 steps): 67 s on 16 vCPUs (Intel Xeon)"}, {"method": "PBEsol", "program": "VASP 6.6.1", "values": {"volume": 9.29, "a": 4.393, "c": 2.889}, "minus_measured": {"volume": -0.21, "a": -0.028, "c": -0.028}, "volume_above_measured_percent": -2.2, "magnetic_order": "ferromagnetic"}, {"method": "revPBE", "program": "our DFT code", "values": {"volume": 9.8, "a": 4.474, "c": 2.937}, "minus_measured": {"volume": 0.3, "a": 0.053, "c": 0.02}, "volume_above_measured_percent": 3.1, "magnetic_order": "ferromagnetic", "vCPU_hours": 0.89, "longest_run": "Our DFT code, revPBE relaxation (24 atoms, 180 k-points, spin-polarised, 7 steps): 57 s on 16 vCPUs (AMD EPYC)"}, {"method": "RPBE", "program": "our DFT code", "values": {"volume": 9.87, "a": 4.486, "c": 2.943}, "minus_measured": {"volume": 0.37, "a": 0.065, "c": 0.026}, "volume_above_measured_percent": 3.9, "magnetic_order": "ferromagnetic", "vCPU_hours": 1.0, "longest_run": "Our DFT code, RPBE relaxation (24 atoms, 180 k-points, spin-polarised, 7 steps): 40 s on 16 vCPUs (AMD EPYC)"}], "GGAs with dispersion forces": [{"method": "BEEF-vdW", "program": "VASP 6.6.1", "values": {"volume": 9.76, "a": 4.462, "c": 2.941}, "minus_measured": {"volume": 0.26, "a": 0.041, "c": 0.024}, "volume_above_measured_percent": 2.7, "magnetic_order": "ferromagnetic"}, {"method": "optB86b-vdW", "program": "VASP 6.6.1", "values": {"volume": 9.45, "a": 4.415, "c": 2.909}, "minus_measured": {"volume": -0.05, "a": -0.006, "c": -0.008}, "volume_above_measured_percent": -0.5, "magnetic_order": "ferromagnetic"}, {"method": "optB88-vdW", "program": "VASP 6.6.1", "values": {"volume": 9.55, "a": 4.429, "c": 2.92}, "minus_measured": {"volume": 0.05, "a": 0.008, "c": 0.003}, "volume_above_measured_percent": 0.5, "magnetic_order": "ferromagnetic"}, {"method": "PBE+D3", "program": "our DFT code", "values": {"volume": 9.48, "a": 4.42, "c": 2.913}, "minus_measured": {"volume": -0.02, "a": -0.001, "c": -0.004}, "volume_above_measured_percent": -0.2, "magnetic_order": "ferromagnetic", "vCPU_hours": 0.74, "longest_run": "Our DFT code, PBE+D3 relaxation (12 atoms, 360 k-points, spin-polarised, 6 steps): 27 s on 16 vCPUs (Intel Xeon)"}, {"method": "rev-vdW-DF2", "program": "VASP 6.6.1", "values": {"volume": 9.47, "a": 4.418, "c": 2.91}, "minus_measured": {"volume": -0.03, "a": -0.003, "c": -0.007}, "volume_above_measured_percent": -0.4, "magnetic_order": "ferromagnetic"}, {"method": "revPBE+D3", "program": "our DFT code", "values": {"volume": 9.52, "a": 4.424, "c": 2.919}, "minus_measured": {"volume": 0.02, "a": 0.003, "c": 0.002}, "volume_above_measured_percent": 0.2, "magnetic_order": "ferromagnetic", "vCPU_hours": 0.84, "longest_run": "Our DFT code, revPBE+D3 relaxation (12 atoms, 350 k-points, spin-polarised, 6 steps): 40 s on 16 vCPUs (Intel Xeon)"}, {"method": "rVV10", "program": "VASP 6.6.1", "values": {"volume": 9.74, "a": 4.455, "c": 2.946}, "minus_measured": {"volume": 0.24, "a": 0.034, "c": 0.029}, "volume_above_measured_percent": 2.5, "magnetic_order": "ferromagnetic"}, {"method": "vdW-DF-cx", "program": "VASP 6.6.1", "values": {"volume": 9.36, "a": 4.402, "c": 2.899}, "minus_measured": {"volume": -0.14, "a": -0.019, "c": -0.018}, "volume_above_measured_percent": -1.5, "magnetic_order": "ferromagnetic"}, {"method": "vdW-DF2", "program": "VASP 6.6.1", "values": {"volume": 10.11, "a": 4.513, "c": 2.978}, "minus_measured": {"volume": 0.61, "a": 0.092, "c": 0.061}, "volume_above_measured_percent": 6.4, "magnetic_order": "ferromagnetic"}, {"method": "vdW-DF3-opt2", "program": "VASP 6.6.1", "values": {"volume": 9.43, "a": 4.412, "c": 2.906}, "minus_measured": {"volume": -0.07, "a": -0.009, "c": -0.011}, "volume_above_measured_percent": -0.8, "magnetic_order": "ferromagnetic"}], "meta-GGAs": [{"method": "LAK", "program": "VASP 6.6.1", "values": {"volume": 9.69, "a": 4.441, "c": 2.948}, "minus_measured": {"volume": 0.19, "a": 0.02, "c": 0.031}, "volume_above_measured_percent": 2.0, "magnetic_order": "ferromagnetic"}, {"method": "MS2", "program": "VASP 6.6.1", "notes": ["In our tests on magnetic metals, MS2's runs in VASP on one structure settled in states up to 0.17 eV per atom apart."], "values": {"volume": 9.41, "a": 4.394, "c": 2.925}, "minus_measured": {"volume": -0.09, "a": -0.027, "c": 0.008}, "volume_above_measured_percent": -1.0, "magnetic_order": "ferromagnetic"}, {"method": "revTPSS", "program": "VASP 6.6.1", "values": {"volume": 9.49, "a": 4.415, "c": 2.92}, "minus_measured": {"volume": -0.01, "a": -0.006, "c": 0.003}, "volume_above_measured_percent": -0.2, "magnetic_order": "ferromagnetic"}, {"method": "r²SCAN", "program": "our DFT code", "values": {"volume": 9.41, "a": 4.403, "c": 2.913}, "minus_measured": {"volume": -0.09, "a": -0.018, "c": -0.004}, "volume_above_measured_percent": -1.0, "magnetic_order": "ferromagnetic", "vCPU_hours": 2.4, "longest_run": "Our DFT code, r²SCAN relaxation (24 atoms, 180 k-points, spin-polarised, 8 steps): 2.7 min on 16 vCPUs (Intel Xeon)"}, {"method": "r²SCAN", "program": "VASP 6.6.1", "values": {"volume": 9.42, "a": 4.405, "c": 2.913}, "minus_measured": {"volume": -0.08, "a": -0.016, "c": -0.004}, "volume_above_measured_percent": -0.9, "magnetic_order": "ferromagnetic"}, {"method": "r²SCAN", "program": "ABINIT 10.8.3", "values": {"volume": 9.43, "a": 4.406, "c": 2.913}, "minus_measured": {"volume": -0.07, "a": -0.015, "c": -0.004}, "volume_above_measured_percent": -0.8, "magnetic_order": "ferromagnetic"}, {"method": "r²SCAN+D3", "program": "our DFT code", "values": {"volume": 9.35, "a": 4.393, "c": 2.908}, "minus_measured": {"volume": -0.15, "a": -0.028, "c": -0.009}, "volume_above_measured_percent": -1.6, "magnetic_order": "ferromagnetic", "vCPU_hours": 2.1, "longest_run": "Our DFT code, r²SCAN+D3 relaxation (24 atoms, 180 k-points, spin-polarised, 8 steps): 1.8 min on 16 vCPUs (Intel Xeon)"}, {"method": "r²SCAN+D4", "program": "our DFT code", "values": {"volume": 9.34, "a": 4.39, "c": 2.907}, "minus_measured": {"volume": -0.16, "a": -0.031, "c": -0.01}, "volume_above_measured_percent": -1.7, "magnetic_order": "ferromagnetic", "vCPU_hours": 2.0, "longest_run": "Our DFT code, r²SCAN+D4 relaxation (6 atoms, 648 k-points, spin-polarised, 8 steps): 63 s on 4 vCPUs (AMD EPYC)"}, {"method": "r²SCAN+rVV10", "program": "our DFT code", "values": {"volume": 9.35, "a": 4.391, "c": 2.909}, "minus_measured": {"volume": -0.15, "a": -0.03, "c": -0.008}, "volume_above_measured_percent": -1.6, "magnetic_order": "ferromagnetic", "vCPU_hours": 3.3, "longest_run": "Our DFT code, r²SCAN+rVV10 relaxation (24 atoms, 180 k-points, spin-polarised, 8 steps): 2.0 min on 16 vCPUs (Intel Xeon)"}, {"method": "SCAN", "program": "VASP 6.6.1", "values": {"volume": 9.38, "a": 4.398, "c": 2.909}, "minus_measured": {"volume": -0.12, "a": -0.023, "c": -0.008}, "volume_above_measured_percent": -1.3, "magnetic_order": "ferromagnetic"}], "functionals with a Hubbard U": [{"method": "PBE+U", "program": "our DFT code", "values": {"volume": 9.82, "a": 4.462, "c": 2.96}, "minus_measured": {"volume": 0.32, "a": 0.041, "c": 0.043}, "volume_above_measured_percent": 3.4, "magnetic_order": "ferromagnetic", "vCPU_hours": 2.4, "longest_run": "Our DFT code, PBE+U relaxation (12 atoms, 350 k-points, spin-polarised, 12 steps): 3.0 min on 16 vCPUs (AMD EPYC)"}, {"method": "r²SCAN+U", "program": "our DFT code", "values": {"volume": 9.48, "a": 4.41, "c": 2.925}, "minus_measured": {"volume": -0.02, "a": -0.011, "c": 0.008}, "volume_above_measured_percent": -0.2, "magnetic_order": "ferromagnetic", "vCPU_hours": 1.9, "longest_run": "Our DFT code, r²SCAN+U relaxation (24 atoms, 196 k-points, spin-polarised, 7 steps): 87 s on 16 vCPUs (AMD EPYC)"}], "hybrid functionals": [{"method": "B3LYP", "program": "our DFT code", "values": {"volume": 9.54, "a": 4.412, "c": 2.941}, "minus_measured": {"volume": 0.04, "a": -0.009, "c": 0.024}, "volume_above_measured_percent": 0.4, "magnetic_order": "ferromagnetic, undecided", "vCPU_hours": 15, "longest_run": "Our DFT code, B3LYP single point (24 atoms, 72 k-points, spin-polarised): 31 min on 16 vCPUs (Intel Xeon)"}, {"method": "HSE06", "program": "our DFT code", "values": {"volume": 9.29, "a": 4.368, "c": 2.922}, "minus_measured": {"volume": -0.21, "a": -0.053, "c": 0.005}, "volume_above_measured_percent": -2.2, "magnetic_order": "ferromagnetic, undecided", "vCPU_hours": 20, "longest_run": "Our DFT code, HSE06 relaxation (24 atoms, 72 k-points, spin-polarised, 6 steps): 31 min on 16 vCPUs (Intel Xeon)"}, {"method": "HSE06+D3", "program": "our DFT code", "values": {"volume": 9.17, "a": 4.348, "c": 2.909}, "minus_measured": {"volume": -0.33, "a": -0.073, "c": -0.008}, "volume_above_measured_percent": -3.5, "magnetic_order": "ferromagnetic, undecided", "vCPU_hours": 27, "longest_run": "Our DFT code, HSE06+D3 relaxation (24 atoms, 72 k-points, spin-polarised, 7 steps): 64 min on 16 vCPUs (AMD EPYC)"}, {"method": "HSEsol", "program": "our DFT code", "values": {"volume": 9.08, "a": 4.336, "c": 2.898}, "minus_measured": {"volume": -0.42, "a": -0.085, "c": -0.019}, "volume_above_measured_percent": -4.4, "magnetic_order": "ferromagnetic, undecided", "vCPU_hours": 16, "longest_run": "Our DFT code, HSEsol relaxation (24 atoms, 72 k-points, spin-polarised, 6 steps): 30 min on 16 vCPUs (Intel Xeon)"}, {"method": "PBE0", "program": "our DFT code", "values": {"volume": 9.28, "a": 4.364, "c": 2.924}, "minus_measured": {"volume": -0.22, "a": -0.057, "c": 0.007}, "volume_above_measured_percent": -2.3, "magnetic_order": "ferromagnetic, undecided", "vCPU_hours": 23, "longest_run": "Our DFT code, PBE0 single point (24 atoms, 72 k-points, spin-polarised): 52 min on 16 vCPUs (Intel Xeon)"}, {"method": "r²SCAN0", "program": "our DFT code", "values": {"volume": 9.19, "a": 4.346, "c": 2.92}, "minus_measured": {"volume": -0.31, "a": -0.075, "c": 0.003}, "volume_above_measured_percent": -3.3, "magnetic_order": "ferromagnetic, undecided", "vCPU_hours": 18, "longest_run": "Our DFT code, r²SCAN0 single point (24 atoms, 72 k-points, spin-polarised): 29 min on 16 vCPUs (Intel Xeon)"}, {"method": "r²SCANh", "program": "our DFT code", "values": {"volume": 9.33, "a": 4.382, "c": 2.916}, "minus_measured": {"volume": -0.17, "a": -0.039, "c": -0.001}, "volume_above_measured_percent": -1.8, "magnetic_order": "ferromagnetic, undecided", "vCPU_hours": 15, "longest_run": "Our DFT code, r²SCANh relaxation (24 atoms, 72 k-points, spin-polarised, 5 steps): 20 min on 16 vCPUs (AMD EPYC)"}]}, "without_a_value": [{"methods": ["r²SCAN-L in VASP"], "why": "Our set-up doesn't run it."}, {"methods": ["OFR2 in VASP"], "why": "Our set-up doesn't run it."}]}